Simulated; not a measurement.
{"formula": "MnGa4", "space_group": "Im-3m", "property": "sound and Debye temperature", "units": {"Debye temperature": "K"}, "notes": ["The starting structure is a calculated one from the Materials Project, with 5 atoms in the primitive cell.", "Each ground state has the lowest of a few collinear magnetic orders, which needn't be the real crystal's.", "A method without structure_from relaxed the crystal itself. Its time sums all of its runs on this crystal, with any search of magnetic orders. A method with structure_from starts from that ground state, whose runs its time leaves out, and so does one with relaxed_again_from, which then relaxes the crystal by its own method. Runs on elements and free atoms, which many crystals share, are mostly left out too. Machines differ, so like runs' times can differ severalfold. K-points are counted before symmetry."], "notes_on_several_methods": [{"methods": ["B3LYP, from the polycrystal's moduli", "HSE06+D3, from the polycrystal's moduli", "HSE06, from the polycrystal's moduli", "HSEsol, from the polycrystal's moduli", "r²SCANh, from the polycrystal's moduli"], "note": "Those differ slightly, which adds to the error of any difference between the runs, and can by itself fail a check."}], "measured": [{"quantity": "Debye temperature", "value": 389, "conditions": "from the low-temperature heat capacity, on several crystals glued together", "source": "Verchenko et al., arXiv:1802.03256, 2018"}], "calculated": {"the local density approximation": [{"method": "LDA, from the elastic constants", "program": "our DFT code", "structure_from": "LDA", "calculation": "Christoffel's equation for sound", "magnetic_order_of_its_ground_state": "antiferromagnetic", "values": {"Debye temperature": 434}, "minus_measured": {"Debye temperature": 45}, "vCPU_hours": 0.83, "longest_run": "Our DFT code, LDA relaxation in a fixed cell for the elastic constants (10 atoms, 13×13×13 k-mesh, spin-polarised, 1 step): 94 s on 16 vCPUs (AMD EPYC)"}], "GGAs": [{"method": "AM05, from the elastic constants", "program": "VASP 6.6.1", "structure_from": "AM05", "calculation": "Christoffel's equation for sound", "magnetic_order_of_its_ground_state": "antiferromagnetic", "values": {"Debye temperature": 422}, "minus_measured": {"Debye temperature": 33}}, {"method": "BLYP, from the elastic constants", "program": "our DFT code", "structure_from": "BLYP", "calculation": "Christoffel's equation for sound", "magnetic_order_of_its_ground_state": "antiferromagnetic", "values": {"Debye temperature": 366}, "minus_measured": {"Debye temperature": -23}, "vCPU_hours": 1.1, "longest_run": "Our DFT code, BLYP relaxation in a fixed cell for the elastic constants (10 atoms, 12×12×12 k-mesh, spin-polarised, 1 step): 2.4 min on 16 vCPUs (Intel Xeon)"}, {"method": "PBE, from the elastic constants", "program": "our DFT code", "structure_from": "PBE", "calculation": "Christoffel's equation for sound", "magnetic_order_of_its_ground_state": "antiferromagnetic", "values": {"Debye temperature": 403}, "minus_measured": {"Debye temperature": 14}, "vCPU_hours": 1.1, "longest_run": "Our DFT code, PBE relaxation in a fixed cell for the elastic constants (10 atoms, 12×12×12 k-mesh, spin-polarised, 1 step): 2.0 min on 16 vCPUs (Intel Xeon)"}, {"method": "PBEsol, from the elastic constants", "program": "our DFT code", "structure_from": "PBEsol", "calculation": "Christoffel's equation for sound", "magnetic_order_of_its_ground_state": "antiferromagnetic", "values": {"Debye temperature": 423}, "minus_measured": {"Debye temperature": 34}, "vCPU_hours": 1.1, "longest_run": "Our DFT code, PBEsol relaxation in a fixed cell for the elastic constants (10 atoms, 12×12×12 k-mesh, spin-polarised, 1 step): 1.8 min on 16 vCPUs (Intel Xeon)"}, {"method": "revPBE, from the elastic constants", "program": "our DFT code", "structure_from": "revPBE", "calculation": "Christoffel's equation for sound", "magnetic_order_of_its_ground_state": "antiferromagnetic", "values": {"Debye temperature": 394}, "minus_measured": {"Debye temperature": 5}, "vCPU_hours": 0.69, "longest_run": "Our DFT code, revPBE relaxation in a fixed cell for the elastic constants (10 atoms, 12×12×12 k-mesh, spin-polarised, 1 step): 59 s on 16 vCPUs (AMD EPYC)"}, {"method": "RPBE, from the elastic constants", "program": "our DFT code", "structure_from": "RPBE", "calculation": "Christoffel's equation for sound", "magnetic_order_of_its_ground_state": "antiferromagnetic", "values": {"Debye temperature": 390}, "minus_measured": {"Debye temperature": 1}, "vCPU_hours": 1.4, "longest_run": "Our DFT code, RPBE relaxation in a fixed cell for the elastic constants (10 atoms, 12×12×12 k-mesh, spin-polarised, 1 step): 3.0 min on 16 vCPUs (Intel Xeon)"}], "GGAs with dispersion forces": [{"method": "BEEF-vdW, from the elastic constants", "program": "VASP 6.6.1", "structure_from": "BEEF-vdW", "calculation": "Christoffel's equation for sound", "magnetic_order_of_its_ground_state": "antiferromagnetic", "values": {"Debye temperature": 381}, "minus_measured": {"Debye temperature": -8}}, {"method": "optB86b-vdW, from the elastic constants", "program": "VASP 6.6.1", "structure_from": "optB86b-vdW", "calculation": "Christoffel's equation for sound", "magnetic_order_of_its_ground_state": "antiferromagnetic", "values": {"Debye temperature": 408}, "minus_measured": {"Debye temperature": 19}}, {"method": "optB88-vdW, from the elastic constants", "program": "VASP 6.6.1", "structure_from": "optB88-vdW", "calculation": "Christoffel's equation for sound", "magnetic_order_of_its_ground_state": "antiferromagnetic", "values": {"Debye temperature": 393}, "minus_measured": {"Debye temperature": 4}}, {"method": "PBE+D3, from the elastic constants", "program": "our DFT code", "structure_from": "PBE+D3", "calculation": "Christoffel's equation for sound", "magnetic_order_of_its_ground_state": "antiferromagnetic", "values": {"Debye temperature": 419}, "minus_measured": {"Debye temperature": 30}, "vCPU_hours": 1.1, "longest_run": "Our DFT code, PBE+D3 relaxation in a fixed cell for the elastic constants (10 atoms, 12×12×12 k-mesh, spin-polarised, 1 step): 2.2 min on 16 vCPUs (Intel Xeon)"}, {"method": "rev-vdW-DF2, from the elastic constants", "program": "VASP 6.6.1", "structure_from": "rev-vdW-DF2", "calculation": "Christoffel's equation for sound", "magnetic_order_of_its_ground_state": "antiferromagnetic", "values": {"Debye temperature": 404}, "minus_measured": {"Debye temperature": 15}}, {"method": "revPBE+D3, from the elastic constants", "program": "our DFT code", "structure_from": "revPBE+D3", "calculation": "Christoffel's equation for sound", "magnetic_order_of_its_ground_state": "antiferromagnetic", "values": {"Debye temperature": 425}, "minus_measured": {"Debye temperature": 36}, "vCPU_hours": 0.75, "longest_run": "Our DFT code, revPBE+D3 relaxation in a fixed cell for the elastic constants (10 atoms, 12×12×12 k-mesh, spin-polarised, 1 step): 79 s on 16 vCPUs (Intel Xeon)"}, {"method": "rVV10, from the elastic constants", "program": "VASP 6.6.1", "structure_from": "rVV10", "calculation": "Christoffel's equation for sound", "magnetic_order_of_its_ground_state": "antiferromagnetic", "values": {"Debye temperature": 387}, "minus_measured": {"Debye temperature": -2}}, {"method": "vdW-DF-cx, from the elastic constants", "program": "VASP 6.6.1", "structure_from": "vdW-DF-cx", "calculation": "Christoffel's equation for sound", "magnetic_order_of_its_ground_state": "antiferromagnetic", "values": {"Debye temperature": 416}, "minus_measured": {"Debye temperature": 27}}, {"method": "vdW-DF2, from the elastic constants", "program": "VASP 6.6.1", "structure_from": "vdW-DF2", "calculation": "Christoffel's equation for sound", "magnetic_order_of_its_ground_state": "antiferromagnetic", "values": {"Debye temperature": 345}, "minus_measured": {"Debye temperature": -44}}, {"method": "vdW-DF3-opt2, from the elastic constants", "program": "VASP 6.6.1", "structure_from": "vdW-DF3-opt2", "calculation": "Christoffel's equation for sound", "magnetic_order_of_its_ground_state": "antiferromagnetic", "values": {"Debye temperature": 407}, "minus_measured": {"Debye temperature": 18}}], "meta-GGAs": [{"method": "LAK, from the elastic constants", "program": "VASP 6.6.1", "structure_from": "LAK", "calculation": "Christoffel's equation for sound", "magnetic_order_of_its_ground_state": "antiferromagnetic", "values": {"Debye temperature": 379}, "minus_measured": {"Debye temperature": -10}}, {"method": "MS2, from the elastic constants", "program": "VASP 6.6.1", "structure_from": "MS2", "calculation": "Christoffel's equation for sound", "magnetic_order_of_its_ground_state": "antiferromagnetic", "notes": ["In our tests on magnetic metals, MS2's runs in VASP on one structure settled in states up to 0.17 eV per atom apart."], "values": {"Debye temperature": 420}, "minus_measured": {"Debye temperature": 31}}, {"method": "r²SCAN+D3, from the elastic constants", "program": "our DFT code", "structure_from": "r²SCAN+D3", "calculation": "Christoffel's equation for sound", "magnetic_order_of_its_ground_state": "antiferromagnetic", "values": {"Debye temperature": 419}, "minus_measured": {"Debye temperature": 30}, "vCPU_hours": 1.1, "longest_run": "Our DFT code, r²SCAN+D3 relaxation in a fixed cell for the elastic constants (10 atoms, 12×12×12 k-mesh, spin-polarised, 1 step): 1.7 min on 16 vCPUs (AMD EPYC)"}, {"method": "r²SCAN+D4, from the elastic constants", "program": "our DFT code", "structure_from": "r²SCAN+D4", "calculation": "Christoffel's equation for sound", "magnetic_order_of_its_ground_state": "antiferromagnetic", "values": {"Debye temperature": 418}, "minus_measured": {"Debye temperature": 29}, "vCPU_hours": 2.2, "longest_run": "Our DFT code, r²SCAN+D4 relaxation in a fixed cell for the elastic constants (10 atoms, 12×12×12 k-mesh, spin-polarised, 1 step): 4.7 min on 16 vCPUs (Intel Xeon)"}, {"method": "r²SCAN+rVV10, from the elastic constants", "program": "our DFT code", "structure_from": "r²SCAN+rVV10", "calculation": "Christoffel's equation for sound", "magnetic_order_of_its_ground_state": "antiferromagnetic", "values": {"Debye temperature": 417}, "minus_measured": {"Debye temperature": 28}, "vCPU_hours": 2.4, "longest_run": "Our DFT code, r²SCAN+rVV10 relaxation in a fixed cell for the elastic constants (10 atoms, 12×12×12 k-mesh, spin-polarised, 1 step): 5.6 min on 16 vCPUs (Intel Xeon)"}, {"method": "r²SCAN, from the elastic constants", "program": "our DFT code", "structure_from": "r²SCAN", "calculation": "Christoffel's equation for sound", "magnetic_order_of_its_ground_state": "antiferromagnetic", "values": {"Debye temperature": 410}, "minus_measured": {"Debye temperature": 21}, "vCPU_hours": 1.6, "longest_run": "Our DFT code, r²SCAN relaxation in a fixed cell for the elastic constants (10 atoms, 12×12×12 k-mesh, spin-polarised, 1 step): 3.1 min on 16 vCPUs (Intel Xeon)"}, {"method": "r²SCAN, from the elastic constants", "program": "VASP 6.6.1", "structure_from": "r²SCAN", "calculation": "Christoffel's equation for sound", "magnetic_order_of_its_ground_state": "antiferromagnetic", "values": {"Debye temperature": 407}, "minus_measured": {"Debye temperature": 18}}], "hybrid functionals": [{"method": "B3LYP, from the polycrystal's moduli", "program": "our DFT code", "structure_from": "B3LYP", "calculation": "small strains in a hybrid", "magnetic_order_of_its_ground_state": "ferrimagnetic", "notes": ["With unscreened exchange a metal's shear constants may be further off."], "values": {"Debye temperature": 342}, "minus_measured": {"Debye temperature": -47}, "vCPU_hours": 7.1, "longest_run": "Our DFT code, r²SCAN relaxation in a fixed cell for the elastic constants (10 atoms, 10×10×10 k-mesh, spin-polarised, 3 steps): 6.4 min on 16 vCPUs (Intel Xeon)", "notes_on_the_results": {"notes": ["Our DFT code strained the relaxed crystal in B3LYP. Its largest moment is 2.65 μB. Its stresses are corrected for a coarse k-mesh by runs of r²SCAN.", "With 54 k-points on the coarse mesh in place of 32, the bulk and shear moduli are 62.3 and 53.7 GPa, and single strains' stiffnesses move by up to 20%."]}}, {"method": "HSE06+D3, from the polycrystal's moduli", "program": "our DFT code", "structure_from": "HSE06+D3", "calculation": "small strains in HSE06", "magnetic_order_of_its_ground_state": "antiferromagnetic", "values": {"Debye temperature": 410}, "minus_measured": {"Debye temperature": 21}, "vCPU_hours": 5.7, "longest_run": "Our DFT code, HSE06+D3 single point for the elastic constants (10 atoms, 5×5×5 k-mesh, spin-polarised): 8.2 min on 16 vCPUs (Intel Xeon)", "notes_on_the_results": {"notes": ["Our DFT code strained the relaxed crystal in HSE06+D3. Its largest moment is 2.64 μB. Its stresses are corrected for a coarse k-mesh by runs of r²SCAN+rVV10.", "With 125 k-points on the coarse mesh in place of 54, the bulk and shear moduli are 79.9 and 64.7 GPa, and single strains' stiffnesses move by up to 4%."]}}, {"method": "HSE06, from the polycrystal's moduli", "program": "our DFT code", "structure_from": "HSE06", "calculation": "small strains in HSE06", "magnetic_order_of_its_ground_state": "antiferromagnetic", "values": {"Debye temperature": 374}, "minus_measured": {"Debye temperature": -15}, "vCPU_hours": 4.4, "longest_run": "Our DFT code, r²SCAN single point for the elastic constants (10 atoms, 10×10×10 k-mesh, spin-polarised): 2.9 min on 16 vCPUs (Intel Xeon)", "notes_on_the_results": {"notes": ["Our DFT code strained the relaxed crystal in HSE06. Its largest moment is 2.90 μB. Its stresses are corrected for a coarse k-mesh by runs of r²SCAN.", "With 54 k-points on the coarse mesh in place of 32, the bulk and shear moduli are 68.5 and 55.9 GPa, and single strains' stiffnesses move by up to 14%."]}}, {"method": "HSEsol, from the polycrystal's moduli", "program": "our DFT code", "structure_from": "HSEsol", "calculation": "small strains in a hybrid", "magnetic_order_of_its_ground_state": "antiferromagnetic", "values": {"Debye temperature": 394}, "minus_measured": {"Debye temperature": 5}, "vCPU_hours": 4.0, "longest_run": "Our DFT code, HSEsol single point for the elastic constants (10 atoms, 54 k-points, spin-polarised): 3.6 min on 16 vCPUs (Intel Xeon)", "notes_on_the_results": {"notes": ["Our DFT code strained the relaxed crystal in HSEsol. Its largest moment is 2.63 μB. Its stresses are corrected for a coarse k-mesh by runs of r²SCAN.", "With 54 k-points on the coarse mesh in place of 32, the bulk and shear moduli are 79.4 and 64.8 GPa, and single strains' stiffnesses move by up to 14%."]}}, {"method": "r²SCANh, from the polycrystal's moduli", "program": "our DFT code", "structure_from": "r²SCANh", "calculation": "small strains in a hybrid", "magnetic_order_of_its_ground_state": "antiferromagnetic", "notes": ["With unscreened exchange a metal's shear constants may be further off."], "values": {"Debye temperature": 390}, "minus_measured": {"Debye temperature": 1}, "vCPU_hours": 5.4, "longest_run": "Our DFT code, r²SCANh relaxation in a fixed cell for the elastic constants (10 atoms, 32 k-points, spin-polarised, 2 steps): 4.0 min on 16 vCPUs (Intel Xeon)", "notes_on_the_results": {"notes": ["Our DFT code strained the relaxed crystal in r²SCANh. Its largest moment is 2.52 μB. Its stresses are corrected for a coarse k-mesh by runs of r²SCAN.", "With 54 k-points on the coarse mesh in place of 32, the bulk and shear moduli are 79.6 and 65.0 GPa, and single strains' stiffnesses move by up to 13%."]}}]}, "without_a_value": [{"methods": ["small strains in a hybrid, on PBE0 in our DFT code"], "why": "It ran, and gave no value of this that we count. Its report says: There are no reliable elastic constants in PBE0. A strained cell lies 4.3 meV per atom lower than it would if its stress were linear in the strain, so the stresses give no reliable elastic constants. That can happen where a strain lets an open shell's orbitals or spins settle into another state, or where the crystal is near an instability."}, {"methods": ["small strains in a hybrid, on r²SCAN0 in our DFT code"], "why": "It ran, and gave no value of this that we count. Its report says: There are no reliable elastic constants in r²SCAN0. A strained cell lies 0.7 meV per atom higher than it would if its stress were linear in the strain, so the stresses give no reliable elastic constants. That can happen where a strain lets an open shell's orbitals or spins settle into another state, or where the crystal is near an instability."}, {"methods": ["Christoffel's equation for sound, on PBE+U in our DFT code"], "why": "Our set-up doesn't run it: It has no ground state to start from. PBE+U's Hubbard U and elements' energies were fitted to oxides, and don't hold in an alloy."}, {"methods": ["Christoffel's equation for sound, on SCAN in VASP"], "why": "It ran, and gave no value of this that we count. Its report says: Sound, from the elastic constants by VASP's SCAN: not settled, since a strained cell's calculation failed."}, {"methods": ["Christoffel's equation for sound, on revTPSS in VASP"], "why": "It ran, and gave no value of this that we count. Its report says: Sound, from the elastic constants by VASP's revTPSS: not settled. A strained cell lies 2.0 meV per atom lower than it would if its stress were linear in the strain, so the stresses give no reliable elastic constants. That can happen where a strain lets an open shell's orbitals or spins settle into another state, or where the crystal is near an instability."}, {"methods": ["Christoffel's equation for sound, on OFR2 in VASP"], "why": "Our set-up doesn't run it: It has no ground state to start from. The electrons did not reach self-consistency."}]}